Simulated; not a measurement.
{"formula": "PrFe4P12", "space_group": "Im-3", "property": "cell", "units": {"volume": "Å³ per atom", "a": "Å"}, "notes": ["The measured volume is a single paper's, mostly at room temperature, and other papers' can differ from it by 1 or 2%.", "A calculated cell leaves out zero-point and thermal expansion, unless its method names them.", "The starting structure is a measured one from the Crystallography Open Database, with 17 atoms in the primitive cell.", "Our PAW files hold the 4f electrons of Pr in the core, as those of a trivalent ion, so its 4f moments and levels are left out unless a method treats that shell by name.", "The ground states with a U are in PBE+U (U = 3.5 eV on Fe).", "Each ground state has the lowest of a few collinear magnetic orders, which needn't be the real crystal's.", "A method without structure_from relaxed the crystal itself. Its time sums all of its runs on this crystal, with any search of magnetic orders. A method with structure_from starts from that ground state, whose runs its time leaves out, and so does one with relaxed_again_from, which then relaxes the crystal by its own method. Runs on elements and free atoms, which many crystals share, are mostly left out too. Machines differ, so like runs' times can differ severalfold. K-points are counted before symmetry."], "measured": [{"quantity": "volume", "value": 14.03, "conditions": "at an unlisted temperature", "source": "Journal of Alloys and Compounds 323, 516, 2001; COD 1526596"}, {"quantity": "a", "value": 7.813, "conditions": "at an unlisted temperature", "source": "Journal of Alloys and Compounds 323, 516, 2001; COD 1526596"}], "calculated": {"the local density approximation": [{"method": "LDA", "program": "our DFT code", "values": {"volume": 13.38, "a": 7.69}, "minus_measured": {"volume": -0.65, "a": -0.123}, "volume_above_measured_percent": -4.6, "magnetic_order": "none", "vCPU_hours": 0.66, "longest_run": "Our DFT code, LDA single point (34 atoms, 54 k-points, spin-polarised, light settings): 79 s on 4 vCPUs (Intel Xeon)"}], "GGAs": [{"method": "AM05", "program": "VASP 6.6.1", "values": {"volume": 13.5, "a": 7.714}, "minus_measured": {"volume": -0.53, "a": -0.099}, "volume_above_measured_percent": -3.7, "magnetic_order": "none"}, {"method": "BLYP", "program": "our DFT code", "values": {"volume": 15.01, "a": 7.992}, "minus_measured": {"volume": 0.98, "a": 0.179}, "volume_above_measured_percent": 7.0, "magnetic_order": "none", "vCPU_hours": 0.42, "longest_run": "Our DFT code, BLYP single point (17 atoms, 4×4×4 k-mesh, spin-polarised): 41 s on 4 vCPUs (Intel Xeon)"}, {"method": "PBE", "program": "our DFT code", "values": {"volume": 14.08, "a": 7.823}, "minus_measured": {"volume": 0.05, "a": 0.01}, "volume_above_measured_percent": 0.4, "magnetic_order": "none", "vCPU_hours": 0.69, "longest_run": "Our DFT code, PBE single point (34 atoms, 54 k-points, spin-polarised, light settings): 97 s on 4 vCPUs (Intel Xeon)"}, {"method": "PBEsol", "program": "our DFT code", "values": {"volume": 13.62, "a": 7.737}, "minus_measured": {"volume": -0.41, "a": -0.076}, "volume_above_measured_percent": -2.9, "magnetic_order": "none", "vCPU_hours": 0.56, "longest_run": "Our DFT code, PBEsol single point (17 atoms, 6×6×6 k-mesh, spin-polarised, light settings): 40 s on 4 vCPUs (Intel Xeon)"}, {"method": "revPBE", "program": "our DFT code", "values": {"volume": 14.26, "a": 7.856}, "minus_measured": {"volume": 0.23, "a": 0.043}, "volume_above_measured_percent": 1.7, "magnetic_order": "none", "vCPU_hours": 0.55, "longest_run": "Our DFT code, revPBE single point (17 atoms, 108 k-points, spin-polarised, light settings): 80 s on 4 vCPUs (Intel Xeon)"}, {"method": "RPBE", "program": "our DFT code", "values": {"volume": 14.33, "a": 7.869}, "minus_measured": {"volume": 0.3, "a": 0.056}, "volume_above_measured_percent": 2.2, "magnetic_order": "none", "vCPU_hours": 0.45, "longest_run": "Our DFT code, RPBE single point with band energies (17 atoms, 6×6×6 k-mesh, bands at 57 k-points): 57 s on 4 vCPUs (Intel Xeon)"}, {"method": "PBEsol, at 300 K with vibrations, on the crystal relaxed again in that", "program": "Our DFT code; the learned potential PET-OMat", "relaxed_again_from": "r²SCAN", "calculation": "quasi-harmonic phonons", "notes": ["Learned potentials only chose its wavevectors and screened its stability."], "values": {"volume": 13.75}, "details": {"volume": "and 13.62 without them"}, "minus_measured": {"volume": -0.28}, "vCPU_hours": 1.0, "longest_run": "Our DFT code, PBEsol single point (34 atoms, 54 k-points): 33 s on 16 vCPUs (Intel Xeon)"}], "GGAs with dispersion forces": [{"method": "BEEF-vdW", "program": "VASP 6.6.1", "values": {"volume": 14.11, "a": 7.829}, "minus_measured": {"volume": 0.08, "a": 0.016}, "volume_above_measured_percent": 0.6, "magnetic_order": "none"}, {"method": "optB86b-vdW", "program": "VASP 6.6.1", "values": {"volume": 13.97, "a": 7.803}, "minus_measured": {"volume": -0.06, "a": -0.01}, "volume_above_measured_percent": -0.4, "magnetic_order": "none"}, {"method": "optB88-vdW", "program": "VASP 6.6.1", "values": {"volume": 14.29, "a": 7.862}, "minus_measured": {"volume": 0.26, "a": 0.049}, "volume_above_measured_percent": 1.9, "magnetic_order": "none"}, {"method": "PBE+D3", "program": "our DFT code", "values": {"volume": 13.6, "a": 7.733}, "minus_measured": {"volume": -0.43, "a": -0.08}, "volume_above_measured_percent": -3.0, "magnetic_order": "none", "vCPU_hours": 0.6, "longest_run": "Our DFT code, PBE+D3 single point (17 atoms, 5×5×5 k-mesh, spin-polarised, light settings): 74 s on 4 vCPUs (Intel Xeon)"}, {"method": "rev-vdW-DF2", "program": "VASP 6.6.1", "values": {"volume": 13.99, "a": 7.806}, "minus_measured": {"volume": -0.04, "a": -0.007}, "volume_above_measured_percent": -0.3, "magnetic_order": "none"}, {"method": "revPBE+D3", "program": "our DFT code", "values": {"volume": 13.33, "a": 7.681}, "minus_measured": {"volume": -0.7, "a": -0.132}, "volume_above_measured_percent": -5.0, "magnetic_order": "none", "vCPU_hours": 0.5, "longest_run": "Our DFT code, revPBE+D3 single point (17 atoms, 4×4×4 k-mesh, spin-polarised): 41 s on 4 vCPUs (Intel Xeon)"}, {"method": "rVV10", "program": "VASP 6.6.1", "values": {"volume": 14.55, "a": 7.909}, "minus_measured": {"volume": 0.52, "a": 0.096}, "volume_above_measured_percent": 3.7, "magnetic_order": "none"}, {"method": "vdW-DF-cx", "program": "VASP 6.6.1", "values": {"volume": 13.79, "a": 7.769}, "minus_measured": {"volume": -0.24, "a": -0.044}, "volume_above_measured_percent": -1.7, "magnetic_order": "none"}, {"method": "vdW-DF2", "program": "VASP 6.6.1", "values": {"volume": 15.54, "a": 8.084}, "minus_measured": {"volume": 1.51, "a": 0.271}, "volume_above_measured_percent": 10.8, "magnetic_order": "none"}, {"method": "vdW-DF3-opt2", "program": "VASP 6.6.1", "values": {"volume": 13.96, "a": 7.8}, "minus_measured": {"volume": -0.07, "a": -0.013}, "volume_above_measured_percent": -0.5, "magnetic_order": "none"}], "meta-GGAs": [{"method": "LAK", "program": "VASP 6.6.1", "values": {"volume": 14.3, "a": 7.863}, "minus_measured": {"volume": 0.27, "a": 0.05}, "volume_above_measured_percent": 1.9, "magnetic_order": "ferromagnetic, undecided"}, {"method": "MS2", "program": "VASP 6.6.1", "values": {"volume": 13.86, "a": 7.782}, "minus_measured": {"volume": -0.17, "a": -0.031}, "volume_above_measured_percent": -1.2, "magnetic_order": "none"}, {"method": "OFR2", "program": "VASP 6.6.1", "values": {"volume": 13.89, "a": 7.788}, "minus_measured": {"volume": -0.14, "a": -0.025}, "volume_above_measured_percent": -0.9, "magnetic_order": "none"}, {"method": "revTPSS", "program": "VASP 6.6.1", "values": {"volume": 13.65, "a": 7.743}, "minus_measured": {"volume": -0.38, "a": -0.07}, "volume_above_measured_percent": -2.7, "magnetic_order": "none"}, {"method": "r²SCAN", "program": "our DFT code", "values": {"volume": 13.95, "a": 7.798}, "minus_measured": {"volume": -0.08, "a": -0.015}, "volume_above_measured_percent": -0.6, "magnetic_order": "none", "vCPU_hours": 1.4, "longest_run": "Our DFT code, r²SCAN single point (17 atoms, 108 k-points, spin-polarised, light settings): 77 s on 4 vCPUs (Intel Xeon)"}, {"method": "r²SCAN", "program": "VASP 6.6.1", "values": {"volume": 13.93, "a": 7.796}, "minus_measured": {"volume": -0.1, "a": -0.017}, "volume_above_measured_percent": -0.7, "magnetic_order": "none"}, {"method": "r²SCAN+D3", "program": "our DFT code", "values": {"volume": 13.73, "a": 7.757}, "minus_measured": {"volume": -0.3, "a": -0.056}, "volume_above_measured_percent": -2.1, "magnetic_order": "none", "vCPU_hours": 0.85, "longest_run": "Our DFT code, r²SCAN+D3 single point (17 atoms, 5×5×5 k-mesh, spin-polarised, light settings): 63 s on 4 vCPUs (Intel Xeon)"}, {"method": "r²SCAN+D4", "program": "our DFT code", "values": {"volume": 13.81, "a": 7.772}, "minus_measured": {"volume": -0.22, "a": -0.041}, "volume_above_measured_percent": -1.6, "magnetic_order": "none", "vCPU_hours": 0.93, "longest_run": "Our DFT code, r²SCAN+D4 single point (17 atoms, 5×5×5 k-mesh, spin-polarised, light settings): 75 s on 16 vCPUs (Intel Xeon)"}, {"method": "r²SCAN+rVV10", "program": "our DFT code", "values": {"volume": 13.85, "a": 7.781}, "minus_measured": {"volume": -0.18, "a": -0.032}, "volume_above_measured_percent": -1.2, "magnetic_order": "none", "vCPU_hours": 1.2, "longest_run": "Our DFT code, r²SCAN+rVV10 relaxation (17 atoms, 6×6×6 k-mesh, spin-polarised, 7 steps): 64 s on 16 vCPUs (Intel Xeon)"}, {"method": "r²SCAN, at 300 K with vibrations", "program": "Our DFT code; the learned potential PET-OMat", "structure_from": "r²SCAN", "calculation": "quasi-harmonic phonons", "notes": ["Learned potentials only chose its wavevectors and screened its stability."], "values": {"volume": 14.08}, "details": {"volume": "and 13.95 without them"}, "minus_measured": {"volume": 0.05}, "vCPU_hours": 1.5, "longest_run": "Our DFT code, r²SCAN single point (17 atoms, 6×6×6 k-mesh): 52 s on 4 vCPUs (Intel Xeon)"}], "functionals with a Hubbard U": [{"method": "PBE+U", "program": "our DFT code", "values": {"volume": 14.26}, "minus_measured": {"volume": 0.23}, "volume_above_measured_percent": 1.6, "magnetic_order": "antiferromagnetic", "vCPU_hours": 41, "longest_run": "Our DFT code, PBE+U single point (34 atoms, 224 k-points, spin-polarised): 55 min on 16 vCPUs (AMD EPYC)"}], "hybrid functionals": [{"method": "B3LYP", "program": "our DFT code", "values": {"volume": 14.47, "a": 7.894}, "minus_measured": {"volume": 0.44, "a": 0.081}, "volume_above_measured_percent": 3.2, "magnetic_order": "ferromagnetic, too faint to trust", "vCPU_hours": 6.7, "longest_run": "Our DFT code, B3LYP relaxation (17 atoms, 4×4×4 k-mesh, spin-polarised, 5 steps): 7.2 min on 16 vCPUs (AMD EPYC)"}, {"method": "HSE06", "program": "our DFT code", "values": {"volume": 13.7, "a": 7.751}, "minus_measured": {"volume": -0.33, "a": -0.062}, "volume_above_measured_percent": -2.3, "magnetic_order": "ferromagnetic, too faint to trust", "vCPU_hours": 8.2, "longest_run": "Our DFT code, HSE06 relaxation (17 atoms, 4×4×4 k-mesh, spin-polarised, 6 steps): 16 min on 16 vCPUs (Intel Xeon)"}, {"method": "HSE06+D3", "program": "our DFT code", "values": {"volume": 13.17, "a": 7.65}, "minus_measured": {"volume": -0.86, "a": -0.163}, "volume_above_measured_percent": -6.1, "magnetic_order": "ferromagnetic, too faint to trust", "vCPU_hours": 11, "longest_run": "Our DFT code, HSE06+D3 relaxation (17 atoms, 4×4×4 k-mesh, spin-polarised, 5 steps): 11 min on 16 vCPUs (Intel Xeon)"}, {"method": "HSEsol", "program": "our DFT code", "values": {"volume": 13.39, "a": 7.693}, "minus_measured": {"volume": -0.64, "a": -0.12}, "volume_above_measured_percent": -4.5, "magnetic_order": "ferromagnetic, too faint to trust", "vCPU_hours": 11, "longest_run": "Our DFT code, HSEsol relaxation (17 atoms, 4×4×4 k-mesh, spin-polarised, 5 steps): 14 min on 16 vCPUs (Intel Xeon)"}, {"method": "PBE0", "program": "our DFT code", "values": {"volume": 13.68, "a": 7.748}, "minus_measured": {"volume": -0.35, "a": -0.065}, "volume_above_measured_percent": -2.5, "magnetic_order": "ferromagnetic, too faint to trust", "vCPU_hours": 7.2, "longest_run": "Our DFT code, PBE0 single point (17 atoms, 4×4×4 k-mesh, spin-polarised): 7.8 min on 16 vCPUs (AMD EPYC)"}, {"method": "r²SCAN0", "program": "our DFT code", "values": {"volume": 13.71, "a": 7.754}, "minus_measured": {"volume": -0.32, "a": -0.059}, "volume_above_measured_percent": -2.3, "magnetic_order": "ferromagnetic", "vCPU_hours": 7.7, "longest_run": "Our DFT code, r²SCAN0 relaxation (17 atoms, 4×4×4 k-mesh, spin-polarised, 6 steps): 9.3 min on 16 vCPUs (Intel Xeon)"}, {"method": "r²SCANh", "program": "our DFT code", "values": {"volume": 13.81, "a": 7.773}, "minus_measured": {"volume": -0.22, "a": -0.04}, "volume_above_measured_percent": -1.5, "magnetic_order": "ferromagnetic", "vCPU_hours": 5.8, "longest_run": "Our DFT code, r²SCANh relaxation (17 atoms, 4×4×4 k-mesh, 4 steps): 5.3 min on 16 vCPUs (AMD EPYC)"}]}, "without_a_value": [{"methods": ["SCAN in VASP"], "why": "Our set-up doesn't run it."}, {"methods": ["AFQMC on the volume, on r²SCAN in our DFT code"], "why": "Our set-up doesn't run it: AFQMC isn't set up for Pr, for want of an atomic dataset with which its Hartree–Fock and RPA parts are known to be sound."}]}